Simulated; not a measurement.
{"formula": "LiAl(PO4)(OH)", "space_group": "P-1", "property": "cell", "units": {"volume": "Å³ per atom", "a": "Å", "b": "Å", "c": "Å", "α": "degrees", "β": "degrees", "γ": "degrees"}, "notes": ["The measured volume is a single paper's, mostly at room temperature, and other papers' can differ from it by 1 or 2%.", "A calculated cell leaves out zero-point and thermal expansion, unless its method names them.", "The starting structure is a measured one from the Crystallography Open Database, with 18 atoms in the primitive cell.", "The measured cell has been carried to the calculated one's setting, which needn't be its paper's.", "A method without structure_from relaxed the crystal itself. Its time sums all of its runs on this crystal, with any search of magnetic orders. A method with structure_from starts from that ground state, whose runs its time leaves out, and so does one with relaxed_again_from, which then relaxes the crystal by its own method. Runs on elements and free atoms, which many crystals share, are mostly left out too. Machines differ, so like runs' times can differ severalfold. K-points are counted before symmetry."], "measured": [{"quantity": "volume", "value": 8.9, "conditions": "at an unlisted temperature", "source": "Groat et al., American Mineralogist 75, 992, 1990; COD 9001290"}, {"quantity": "a", "value": 5.032, "conditions": "at an unlisted temperature", "source": "Groat et al., American Mineralogist 75, 992, 1990; COD 9001290"}, {"quantity": "b", "value": 5.188, "conditions": "at an unlisted temperature", "source": "Groat et al., American Mineralogist 75, 992, 1990; COD 9001290"}, {"quantity": "c", "value": 7.019, "conditions": "at an unlisted temperature", "source": "Groat et al., American Mineralogist 75, 992, 1990; COD 9001290"}, {"quantity": "α", "value": 106.62, "conditions": "at an unlisted temperature", "source": "Groat et al., American Mineralogist 75, 992, 1990; COD 9001290"}, {"quantity": "β", "value": 109.27, "conditions": "at an unlisted temperature", "source": "Groat et al., American Mineralogist 75, 992, 1990; COD 9001290"}, {"quantity": "γ", "value": 97.9, "conditions": "at an unlisted temperature", "source": "Groat et al., American Mineralogist 75, 992, 1990; COD 9001290"}], "calculated": {"the local density approximation": [{"method": "LDA", "program": "dft", "values": {"volume": 8.63, "a": 4.962, "b": 5.15, "c": 6.944, "α": 106.35, "β": 109.16, "γ": 98.21}, "minus_measured": {"volume": -0.27, "a": -0.07, "b": -0.038, "c": -0.075, "α": -0.27, "β": -0.11, "γ": 0.31}, "volume_above_measured_percent": -3.1, "vCPU_hours": 0.17, "longest_run": "LDA single point (18 atoms, 72 k-points, spin-polarised): 15 s on 4 vCPUs (AMD EPYC)"}], "GGAs": [{"method": "BLYP", "program": "dft", "values": {"volume": 9.45, "a": 5.119, "b": 5.284, "c": 7.191, "α": 106.6, "β": 109.3, "γ": 97.82}, "minus_measured": {"volume": 0.55, "a": 0.087, "b": 0.096, "c": 0.172, "α": -0.02, "β": 0.03, "γ": -0.08}, "volume_above_measured_percent": 6.2, "vCPU_hours": 0.17, "longest_run": "BLYP single point (18 atoms, 72 k-points, spin-polarised): 18 s on 4 vCPUs (AMD EPYC)"}, {"method": "PBE", "program": "dft", "values": {"volume": 9.26, "a": 5.083, "b": 5.258, "c": 7.125, "α": 106.53, "β": 109.15, "γ": 98.06}, "minus_measured": {"volume": 0.36, "a": 0.051, "b": 0.07, "c": 0.106, "α": -0.09, "β": -0.12, "γ": 0.16}, "volume_above_measured_percent": 4.0, "vCPU_hours": 0.32, "longest_run": "PBE relaxation (18 atoms, 72 k-points, 8 steps): 31 s on 16 vCPUs (AMD EPYC)"}, {"method": "PBEsol", "program": "dft", "values": {"volume": 8.96, "a": 5.028, "b": 5.213, "c": 7.033, "α": 106.39, "β": 109.06, "γ": 98.31}, "minus_measured": {"volume": 0.06, "a": -0.004, "b": 0.025, "c": 0.014, "α": -0.23, "β": -0.21, "γ": 0.41}, "volume_above_measured_percent": 0.7, "vCPU_hours": 0.19, "longest_run": "PBEsol single point (18 atoms, 72 k-points, spin-polarised): 15 s on 4 vCPUs (AMD EPYC)"}, {"method": "revPBE", "program": "dft", "values": {"volume": 9.51, "a": 5.13, "b": 5.3, "c": 7.195, "α": 106.61, "β": 109.09, "γ": 98.02}, "minus_measured": {"volume": 0.61, "a": 0.098, "b": 0.112, "c": 0.176, "α": -0.01, "β": -0.18, "γ": 0.12}, "volume_above_measured_percent": 6.9, "vCPU_hours": 0.31, "longest_run": "revPBE relaxation (18 atoms, 72 k-points, 8 steps): 35 s on 16 vCPUs (AMD EPYC)"}, {"method": "RPBE", "program": "dft", "values": {"volume": 9.58, "a": 5.142, "b": 5.31, "c": 7.218, "α": 106.65, "β": 109.11, "γ": 97.94}, "minus_measured": {"volume": 0.68, "a": 0.11, "b": 0.122, "c": 0.199, "α": 0.03, "β": -0.16, "γ": 0.04}, "volume_above_measured_percent": 7.7, "vCPU_hours": 0.17, "longest_run": "RPBE single point with band energies (18 atoms, 60 k-points, bands at 31 k-points): 14 s on 4 vCPUs (AMD EPYC)"}], "GGAs with dispersion forces": [{"method": "PBE+D3", "program": "dft", "values": {"volume": 8.99, "a": 5.032, "b": 5.216, "c": 7.044, "α": 106.52, "β": 109.16, "γ": 98.1}, "minus_measured": {"volume": 0.09, "a": 0.0, "b": 0.028, "c": 0.025, "α": -0.1, "β": -0.11, "γ": 0.2}, "volume_above_measured_percent": 1.0, "vCPU_hours": 0.22, "longest_run": "PBE+D3 single point (18 atoms, 72 k-points, spin-polarised): 19 s on 4 vCPUs (AMD EPYC)"}, {"method": "revPBE+D3", "program": "dft", "values": {"volume": 8.94, "a": 5.026, "b": 5.214, "c": 7.024, "α": 106.51, "β": 109.13, "γ": 98.22}, "minus_measured": {"volume": 0.04, "a": -0.006, "b": 0.026, "c": 0.005, "α": -0.11, "β": -0.14, "γ": 0.32}, "volume_above_measured_percent": 0.5, "vCPU_hours": 0.22, "longest_run": "revPBE+D3 single point (18 atoms, 72 k-points, spin-polarised): 17 s on 4 vCPUs (AMD EPYC)"}], "meta-GGAs": [{"method": "r²SCAN", "program": "dft", "values": {"volume": 8.93, "a": 5.032, "b": 5.192, "c": 7.037, "α": 106.55, "β": 109.33, "γ": 97.93}, "minus_measured": {"volume": 0.03, "a": 0.0, "b": 0.004, "c": 0.018, "α": -0.07, "β": 0.06, "γ": 0.03}, "volume_above_measured_percent": 0.3, "vCPU_hours": 0.31, "longest_run": "r²SCAN relaxation (18 atoms, 45 k-points, 7 steps): 17 s on 16 vCPUs (Intel Xeon)"}, {"method": "r²SCAN+D3", "program": "dft", "values": {"volume": 8.81, "a": 5.01, "b": 5.173, "c": 7.004, "α": 106.56, "β": 109.35, "γ": 97.9}, "minus_measured": {"volume": -0.09, "a": -0.022, "b": -0.015, "c": -0.015, "α": -0.06, "β": 0.08, "γ": 0.0}, "volume_above_measured_percent": -1.0, "vCPU_hours": 0.49, "longest_run": "r²SCAN+D3 single point with band energies (18 atoms, 72 k-points, bands at 215 k-points): 43 s on 16 vCPUs (AMD EPYC)"}, {"method": "r²SCAN+D4", "program": "dft", "values": {"volume": 8.84, "a": 5.014, "b": 5.177, "c": 7.012, "α": 106.55, "β": 109.34, "γ": 97.92}, "minus_measured": {"volume": -0.06, "a": -0.018, "b": -0.011, "c": -0.007, "α": -0.07, "β": 0.07, "γ": 0.02}, "volume_above_measured_percent": -0.7, "vCPU_hours": 0.24, "longest_run": "r²SCAN+D4 single point (18 atoms, 270 k-points): 13 s on 16 vCPUs (AMD EPYC)"}, {"method": "r²SCAN+rVV10", "program": "dft", "values": {"volume": 8.84, "a": 5.015, "b": 5.178, "c": 7.008, "α": 106.55, "β": 109.36, "γ": 97.93}, "minus_measured": {"volume": -0.06, "a": -0.017, "b": -0.01, "c": -0.011, "α": -0.07, "β": 0.09, "γ": 0.03}, "volume_above_measured_percent": -0.7, "vCPU_hours": 0.29, "longest_run": "r²SCAN+rVV10 single point with band energies (18 atoms, 72 k-points, bands at 215 k-points): 15 s on 16 vCPUs (Intel Xeon)"}], "hybrid functionals": [{"method": "B3LYP", "program": "dft", "values": {"volume": 9.14, "a": 5.066, "b": 5.222, "c": 7.112, "α": 106.59, "β": 109.38, "γ": 97.74}, "minus_measured": {"volume": 0.24, "a": 0.034, "b": 0.034, "c": 0.093, "α": -0.03, "β": 0.11, "γ": -0.16}, "volume_above_measured_percent": 2.7, "vCPU_hours": 0.58, "longest_run": "B3LYP single point with band energies (18 atoms, 45 k-points, bands at 2 k-points): 27 s on 16 vCPUs (AMD EPYC)"}, {"method": "HSE06", "program": "dft", "values": {"volume": 8.97, "a": 5.034, "b": 5.196, "c": 7.055, "α": 106.56, "β": 109.27, "γ": 97.9}, "minus_measured": {"volume": 0.07, "a": 0.002, "b": 0.008, "c": 0.036, "α": -0.06, "β": 0.0, "γ": 0.0}, "volume_above_measured_percent": 0.7, "vCPU_hours": 0.65, "longest_run": "r²SCAN single point (18 atoms, 270 k-points): 32 s on 16 vCPUs (AMD EPYC)"}, {"method": "HSE06+D3", "program": "dft", "values": {"volume": 8.71, "a": 4.984, "b": 5.155, "c": 6.979, "α": 106.59, "β": 109.27, "γ": 97.88}, "minus_measured": {"volume": -0.19, "a": -0.048, "b": -0.033, "c": -0.04, "α": -0.03, "β": 0.0, "γ": -0.02}, "volume_above_measured_percent": -2.1, "vCPU_hours": 0.48, "longest_run": "HSE06 single point with band energies (18 atoms, 45 k-points, bands at 1 k-point): 26 s on 16 vCPUs (AMD EPYC)"}, {"method": "HSEsol", "program": "dft", "values": {"volume": 8.76, "a": 4.996, "b": 5.163, "c": 6.992, "α": 106.48, "β": 109.25, "γ": 98.04}, "minus_measured": {"volume": -0.14, "a": -0.036, "b": -0.025, "c": -0.027, "α": -0.14, "β": -0.02, "γ": 0.14}, "volume_above_measured_percent": -1.5, "vCPU_hours": 1.4, "longest_run": "HSEsol relaxation (18 atoms, 3×3×3 k-mesh, 7 steps): 2.1 min on 16 vCPUs (AMD EPYC)"}, {"method": "PBE0", "program": "dft", "values": {"volume": 8.96, "a": 5.035, "b": 5.194, "c": 7.05, "α": 106.55, "β": 109.28, "γ": 97.89}, "minus_measured": {"volume": 0.06, "a": 0.003, "b": 0.006, "c": 0.031, "α": -0.07, "β": 0.01, "γ": -0.01}, "volume_above_measured_percent": 0.6, "vCPU_hours": 0.83, "longest_run": "PBE0 relaxation (18 atoms, 3×3×3 k-mesh, 5 steps): 62 s on 16 vCPUs (AMD EPYC)"}, {"method": "r²SCAN0", "program": "dft", "values": {"volume": 8.77, "a": 5.004, "b": 5.157, "c": 7, "α": 106.54, "β": 109.41, "γ": 97.82}, "minus_measured": {"volume": -0.13, "a": -0.028, "b": -0.031, "c": -0.019, "α": -0.08, "β": 0.14, "γ": -0.08}, "volume_above_measured_percent": -1.4, "vCPU_hours": 0.81, "longest_run": "r²SCAN0 relaxation (18 atoms, 3×3×3 k-mesh, 6 steps): 47 s on 16 vCPUs (AMD EPYC)"}, {"method": "r²SCANh", "program": "dft", "values": {"volume": 8.86, "a": 5.021, "b": 5.177, "c": 7.022, "α": 106.55, "β": 109.37, "γ": 97.88}, "minus_measured": {"volume": -0.04, "a": -0.011, "b": -0.011, "c": 0.003, "α": -0.07, "β": 0.1, "γ": -0.02}, "volume_above_measured_percent": -0.4, "vCPU_hours": 0.54, "longest_run": "r²SCANh single point with band energies (18 atoms, 45 k-points, bands at 2 k-points): 24 s on 16 vCPUs (AMD EPYC)"}]}}